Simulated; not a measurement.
{"formula": "Ni2TiSn", "space_group": "Fm-3m", "property": "cell", "units": {"volume": "Å³ per atom", "a": "Å"}, "notes": ["The measured volume is a single paper's, mostly at room temperature, and other papers' can differ from it by 1 or 2%.", "A calculated cell leaves out zero-point and thermal expansion, unless its method names them.", "The starting structure is a measured one from the Crystallography Open Database, with 4 atoms in the primitive cell.", "Each ground state has the lowest of a few collinear magnetic orders, which needn't be the real crystal's.", "A method without structure_from relaxed the crystal itself. Its time sums all of its runs on this crystal, with any search of magnetic orders. A method with structure_from starts from that ground state, whose runs its time leaves out, and so does one with relaxed_again_from, which then relaxes the crystal by its own method. Runs on elements and free atoms, which many crystals share, are mostly left out too. Machines differ, so like runs' times can differ severalfold. K-points are counted before symmetry."], "measured": [{"quantity": "volume", "value": 14.11, "conditions": "at an unlisted temperature", "source": "Jeitschko, Metallurgical Transactions 1, 3159, 1970; COD 1538588"}, {"quantity": "a", "value": 6.089, "conditions": "at an unlisted temperature", "source": "Jeitschko, Metallurgical Transactions 1, 3159, 1970; COD 1538588"}], "calculated": {"learned potentials": [{"method": "MACE-MPA-0 (a learned potential that was trained on PBE), at its own relaxed structure and not DFT's", "program": "UPET 0.3.1; MACE 0.3.16; ASE 3.30", "calculation": "a look by learned potentials", "values": {"volume": 14.27}, "minus_measured": {"volume": 0.16}, "vCPU_hours": 0.68, "longest_run": "The learned potentials MACE-MPA-0, PET-MAD, PET-OMat and PET-OMATPES, relaxation in each (56 atoms): 50 s on 4 vCPUs (AMD EPYC)", "time_is_shared_with": ["PET-OMATPES", "PET-OMat"]}, {"method": "PET-OMat (a learned potential that was trained on PBE), at its own relaxed structure and not DFT's", "program": "UPET 0.3.1; MACE 0.3.16; ASE 3.30", "calculation": "a look by learned potentials", "values": {"volume": 14.28}, "minus_measured": {"volume": 0.17}, "vCPU_hours": 0.68, "longest_run": "The learned potentials MACE-MPA-0, PET-MAD, PET-OMat and PET-OMATPES, relaxation in each (56 atoms): 50 s on 4 vCPUs (AMD EPYC)", "time_is_shared_with": ["PET-OMATPES", "MACE-MPA-0"]}, {"method": "PET-OMATPES (a learned potential that was trained on r²SCAN), at its own relaxed structure and not DFT's", "program": "UPET 0.3.1; MACE 0.3.16; ASE 3.30", "calculation": "a look by learned potentials", "values": {"volume": 13.96}, "minus_measured": {"volume": -0.15}, "vCPU_hours": 0.68, "longest_run": "The learned potentials MACE-MPA-0, PET-MAD, PET-OMat and PET-OMATPES, relaxation in each (56 atoms): 50 s on 4 vCPUs (AMD EPYC)", "time_is_shared_with": ["PET-OMat", "MACE-MPA-0"]}], "the local density approximation": [{"method": "LDA", "program": "our DFT code", "values": {"volume": 13.34, "a": 5.977}, "minus_measured": {"volume": -0.77, "a": -0.112}, "volume_above_measured_percent": -5.4, "magnetic_order": "none", "vCPU_hours": 0.066, "longest_run": "Our DFT code, LDA single point (8 atoms, 432 k-points, spin-polarised, light settings): 10 s on 4 vCPUs (AMD EPYC)"}], "GGAs": [{"method": "AM05", "program": "VASP 6.6.1", "values": {"volume": 13.72, "a": 6.033}, "minus_measured": {"volume": -0.39, "a": -0.056}, "volume_above_measured_percent": -2.7, "magnetic_order": "none"}, {"method": "BLYP", "program": "our DFT code", "values": {"volume": 15.02, "a": 6.217}, "minus_measured": {"volume": 0.91, "a": 0.128}, "volume_above_measured_percent": 6.4, "magnetic_order": "none", "vCPU_hours": 0.059, "longest_run": "Our DFT code, BLYP single point (8 atoms, 256 k-points, spin-polarised, light settings): 9 s on 4 vCPUs (AMD EPYC)"}, {"method": "PBE", "program": "VASP 6.6.1", "values": {"volume": 14.38, "a": 6.127}, "minus_measured": {"volume": 0.27, "a": 0.038}, "volume_above_measured_percent": 1.9, "magnetic_order": "none"}, {"method": "PBE", "program": "our DFT code", "values": {"volume": 14.36, "a": 6.124}, "minus_measured": {"volume": 0.25, "a": 0.035}, "volume_above_measured_percent": 1.8, "magnetic_order": "none", "vCPU_hours": 0.058, "longest_run": "Our DFT code, PBE single point (8 atoms, 256 k-points, spin-polarised, light settings): 9 s on 4 vCPUs (Intel Xeon)"}, {"method": "PBEsol", "program": "our DFT code", "values": {"volume": 13.76, "a": 6.039}, "minus_measured": {"volume": -0.35, "a": -0.05}, "volume_above_measured_percent": -2.5, "magnetic_order": "none", "vCPU_hours": 0.058, "longest_run": "Our DFT code, PBEsol relaxation (4 atoms, 16×16×16 k-mesh, 4 steps): 8 s on 4 vCPUs (AMD EPYC)"}, {"method": "PBEsol", "program": "VASP 6.6.1", "values": {"volume": 13.77, "a": 6.04}, "minus_measured": {"volume": -0.34, "a": -0.049}, "volume_above_measured_percent": -2.4, "magnetic_order": "none"}, {"method": "revPBE", "program": "our DFT code", "values": {"volume": 14.62, "a": 6.162}, "minus_measured": {"volume": 0.51, "a": 0.073}, "volume_above_measured_percent": 3.6, "magnetic_order": "none", "vCPU_hours": 0.064, "longest_run": "Our DFT code, revPBE relaxation (4 atoms, 15×15×15 k-mesh, 4 steps): 9 s on 4 vCPUs (Intel Xeon)"}, {"method": "RPBE", "program": "our DFT code", "values": {"volume": 14.73, "a": 6.177}, "minus_measured": {"volume": 0.62, "a": 0.088}, "volume_above_measured_percent": 4.4, "magnetic_order": "none", "vCPU_hours": 0.063, "longest_run": "Our DFT code, RPBE relaxation (4 atoms, 15×15×15 k-mesh, 4 steps): 9 s on 4 vCPUs (Intel Xeon)"}], "GGAs with dispersion forces": [{"method": "BEEF-vdW", "program": "VASP 6.6.1", "values": {"volume": 14.52, "a": 6.147}, "minus_measured": {"volume": 0.41, "a": 0.058}, "volume_above_measured_percent": 2.9, "magnetic_order": "none"}, {"method": "optB86b-vdW", "program": "VASP 6.6.1", "values": {"volume": 14.01, "a": 6.075}, "minus_measured": {"volume": -0.1, "a": -0.014}, "volume_above_measured_percent": -0.7, "magnetic_order": "none"}, {"method": "optB88-vdW", "program": "VASP 6.6.1", "values": {"volume": 14.27, "a": 6.112}, "minus_measured": {"volume": 0.16, "a": 0.023}, "volume_above_measured_percent": 1.1, "magnetic_order": "none"}, {"method": "PBE+D3", "program": "our DFT code", "values": {"volume": 13.82, "a": 6.047}, "minus_measured": {"volume": -0.29, "a": -0.042}, "volume_above_measured_percent": -2.0, "magnetic_order": "none", "vCPU_hours": 0.057, "longest_run": "Our DFT code, PBE+D3 relaxation (4 atoms, 16×16×16 k-mesh, 4 steps): 10 s on 4 vCPUs (Intel Xeon)"}, {"method": "rev-vdW-DF2", "program": "VASP 6.6.1", "values": {"volume": 14.07, "a": 6.083}, "minus_measured": {"volume": -0.04, "a": -0.006}, "volume_above_measured_percent": -0.3, "magnetic_order": "none"}, {"method": "revPBE+D3", "program": "our DFT code", "values": {"volume": 13.59, "a": 6.014}, "minus_measured": {"volume": -0.52, "a": -0.075}, "volume_above_measured_percent": -3.7, "magnetic_order": "none", "vCPU_hours": 0.063, "longest_run": "Our DFT code, revPBE+D3 single point (8 atoms, 256 k-points, spin-polarised, light settings): 8 s on 4 vCPUs (Intel Xeon)"}, {"method": "rVV10", "program": "VASP 6.6.1", "values": {"volume": 14.55, "a": 6.152}, "minus_measured": {"volume": 0.44, "a": 0.063}, "volume_above_measured_percent": 3.1, "magnetic_order": "none"}, {"method": "vdW-DF-cx", "program": "VASP 6.6.1", "values": {"volume": 13.84, "a": 6.05}, "minus_measured": {"volume": -0.27, "a": -0.039}, "volume_above_measured_percent": -1.9, "magnetic_order": "none"}, {"method": "vdW-DF2", "program": "VASP 6.6.1", "values": {"volume": 15.39, "a": 6.268}, "minus_measured": {"volume": 1.28, "a": 0.179}, "volume_above_measured_percent": 9.1, "magnetic_order": "none"}, {"method": "vdW-DF3-opt2", "program": "VASP 6.6.1", "values": {"volume": 14.02, "a": 6.076}, "minus_measured": {"volume": -0.09, "a": -0.013}, "volume_above_measured_percent": -0.6, "magnetic_order": "none"}], "meta-GGAs": [{"method": "LAK", "program": "VASP 6.6.1", "values": {"volume": 14.58, "a": 6.156}, "minus_measured": {"volume": 0.47, "a": 0.067}, "volume_above_measured_percent": 3.3, "magnetic_order": "none"}, {"method": "MS2", "program": "VASP 6.6.1", "values": {"volume": 13.82, "a": 6.047}, "minus_measured": {"volume": -0.29, "a": -0.042}, "volume_above_measured_percent": -2.1, "magnetic_order": "none"}, {"method": "OFR2", "program": "VASP 6.6.1", "values": {"volume": 13.81, "a": 6.045}, "minus_measured": {"volume": -0.3, "a": -0.044}, "volume_above_measured_percent": -2.1, "magnetic_order": "none"}, {"method": "r²SCAN", "program": "our DFT code", "values": {"volume": 13.95, "a": 6.067}, "minus_measured": {"volume": -0.16, "a": -0.022}, "volume_above_measured_percent": -1.1, "magnetic_order": "none", "vCPU_hours": 0.081, "longest_run": "Our DFT code, r²SCAN relaxation (4 atoms, 16×16×16 k-mesh, 3 steps): 12 s on 4 vCPUs (Intel Xeon)"}, {"method": "r²SCAN", "program": "VASP 6.6.1", "values": {"volume": 13.96, "a": 6.067}, "minus_measured": {"volume": -0.15, "a": -0.022}, "volume_above_measured_percent": -1.1, "magnetic_order": "none"}, {"method": "r²SCAN", "program": "ABINIT 10.8.3", "values": {"volume": 14.02, "a": 6.076}, "minus_measured": {"volume": -0.09, "a": -0.013}, "volume_above_measured_percent": -0.7, "magnetic_order": "none"}, {"method": "r²SCAN+D3", "program": "our DFT code", "values": {"volume": 13.72, "a": 6.033}, "minus_measured": {"volume": -0.39, "a": -0.056}, "volume_above_measured_percent": -2.7, "magnetic_order": "none", "vCPU_hours": 0.064, "longest_run": "Our DFT code, r²SCAN+D3 relaxation (4 atoms, 16×16×16 k-mesh, 4 steps): 10 s on 4 vCPUs (AMD EPYC)"}, {"method": "r²SCAN+D4", "program": "our DFT code", "values": {"volume": 13.84, "a": 6.05}, "minus_measured": {"volume": -0.27, "a": -0.039}, "volume_above_measured_percent": -1.9, "magnetic_order": "none", "vCPU_hours": 0.073, "longest_run": "Our DFT code, r²SCAN+D4 relaxation (4 atoms, 16×16×16 k-mesh, 4 steps): 11 s on 4 vCPUs (Intel Xeon)"}, {"method": "r²SCAN+rVV10", "program": "our DFT code", "values": {"volume": 13.82, "a": 6.047}, "minus_measured": {"volume": -0.29, "a": -0.042}, "volume_above_measured_percent": -2.1, "magnetic_order": "none", "vCPU_hours": 0.13, "longest_run": "Our DFT code, r²SCAN+rVV10 relaxation (4 atoms, 16×16×16 k-mesh, 4 steps): 14 s on 16 vCPUs (Intel Xeon)"}], "hybrid functionals": [{"method": "B3LYP", "program": "our DFT code", "values": {"volume": 14.42, "a": 6.134}, "minus_measured": {"volume": 0.31, "a": 0.045}, "volume_above_measured_percent": 2.2, "magnetic_order": "none", "vCPU_hours": 1.3, "longest_run": "Our DFT code, B3LYP single point (4 atoms, 7×7×7 k-mesh, spin-polarised): 1.9 min on 16 vCPUs (Intel Xeon)"}, {"method": "HSE06", "program": "our DFT code", "values": {"volume": 13.88, "a": 6.056}, "minus_measured": {"volume": -0.23, "a": -0.033}, "volume_above_measured_percent": -1.6, "magnetic_order": "none", "vCPU_hours": 1.2, "longest_run": "Our DFT code, HSE06 relaxation (4 atoms, 7×7×7 k-mesh, 4 steps): 2.2 min on 16 vCPUs (AMD EPYC)"}, {"method": "HSE06+D3", "program": "our DFT code", "values": {"volume": 13.23, "a": 5.959}, "minus_measured": {"volume": -0.88, "a": -0.13}, "volume_above_measured_percent": -6.3, "magnetic_order": "none", "vCPU_hours": 1.2, "longest_run": "Our DFT code, HSE06+D3 relaxation (4 atoms, 432 k-points, 5 steps): 96 s on 16 vCPUs (Intel Xeon)"}, {"method": "HSEsol", "program": "our DFT code", "values": {"volume": 13.5, "a": 5.999}, "minus_measured": {"volume": -0.61, "a": -0.09}, "volume_above_measured_percent": -4.4, "magnetic_order": "none", "vCPU_hours": 0.98, "longest_run": "Our DFT code, HSEsol relaxation (4 atoms, 7×7×7 k-mesh, 5 steps): 79 s on 16 vCPUs (Intel Xeon)"}, {"method": "PBE0", "program": "our DFT code", "values": {"volume": 13.86, "a": 6.053}, "minus_measured": {"volume": -0.25, "a": -0.036}, "volume_above_measured_percent": -1.8, "magnetic_order": "none", "vCPU_hours": 3.1, "longest_run": "Our DFT code, PBE0 relaxation (4 atoms, 7×7×7 k-mesh, spin-polarised, 4 steps): 3.5 min on 16 vCPUs (Intel Xeon)"}, {"method": "r²SCAN0", "program": "our DFT code", "values": {"volume": 13.66, "a": 6.023}, "minus_measured": {"volume": -0.45, "a": -0.066}, "volume_above_measured_percent": -3.2, "magnetic_order": "ferromagnetic", "vCPU_hours": 3.0, "longest_run": "Our DFT code, r²SCAN0 single point (4 atoms, 7×7×7 k-mesh, spin-polarised): 3.6 min on 16 vCPUs (Intel Xeon)"}, {"method": "r²SCANh", "program": "our DFT code", "values": {"volume": 13.82, "a": 6.047}, "minus_measured": {"volume": -0.29, "a": -0.042}, "volume_above_measured_percent": -2.0, "magnetic_order": "none", "vCPU_hours": 0.94, "longest_run": "Our DFT code, r²SCANh single point (4 atoms, 7×7×7 k-mesh, spin-polarised): 81 s on 16 vCPUs (AMD EPYC)"}]}, "without_a_value": [{"methods": ["PBE+U in our DFT code"], "why": "Our set-up doesn't run it: PBE+U's Hubbard U and elements' energies were fitted to oxides, and don't hold in an alloy."}, {"methods": ["SCAN in VASP"], "why": "Our set-up doesn't run it."}, {"methods": ["revTPSS in VASP"], "why": "Our set-up doesn't run it."}, {"methods": ["r²SCAN-L in VASP"], "why": "Our set-up doesn't run it."}]}